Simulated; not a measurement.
{"formula": "CuAlTe2", "space_group": "I-42d", "property": "cell", "units": {"volume": "Å³ per atom", "a": "Å", "c": "Å"}, "notes": ["The measured volume is a single paper's, mostly at room temperature, and other papers' can differ from it by 1 or 2%.", "A calculated cell leaves out zero-point and thermal expansion, unless its method names them.", "The starting structure is a calculated one from the Materials Project, with 8 atoms in the primitive cell.", "A method without structure_from relaxed the crystal itself. Its time sums all of its runs on this crystal, with any search of magnetic orders. A method with structure_from starts from that ground state, whose runs its time leaves out, and so does one with relaxed_again_from, which then relaxes the crystal by its own method. Runs on elements and free atoms, which many crystals share, are mostly left out too. Machines differ, so like runs' times can differ severalfold. K-points are counted before symmetry."], "measured": [{"quantity": "volume", "value": 26.35, "conditions": "at an unlisted temperature", "source": "Hahn et al., Zeitschrift für anorganische und allgemeine Chemie 271, 153, 1953; COD 1542203"}, {"quantity": "a", "value": 5.976, "conditions": "at an unlisted temperature", "source": "Hahn et al., Zeitschrift für anorganische und allgemeine Chemie 271, 153, 1953; COD 1542203"}, {"quantity": "c", "value": 11.804, "conditions": "at an unlisted temperature", "source": "Hahn et al., Zeitschrift für anorganische und allgemeine Chemie 271, 153, 1953; COD 1542203"}], "calculated": {"the local density approximation": [{"method": "LDA", "program": "our DFT code", "values": {"volume": 26.07, "a": 5.936, "c": 11.839}, "minus_measured": {"volume": -0.28, "a": -0.04, "c": 0.035}, "volume_above_measured_percent": -1.0, "vCPU_hours": 0.059, "longest_run": "Our DFT code, LDA single point (8 atoms, 200 k-points): 13 s on 4 vCPUs (AMD EPYC)"}], "GGAs": [{"method": "AM05", "program": "VASP 6.6.1", "values": {"volume": 27.08, "a": 6.017, "c": 11.967}, "minus_measured": {"volume": 0.73, "a": 0.041, "c": 0.163}, "volume_above_measured_percent": 2.8}, {"method": "BLYP", "program": "our DFT code", "values": {"volume": 29.82, "a": 6.22, "c": 12.329}, "minus_measured": {"volume": 3.47, "a": 0.244, "c": 0.525}, "volume_above_measured_percent": 13.2, "vCPU_hours": 0.083, "longest_run": "Our DFT code, BLYP single point with band energies (8 atoms, 5×5×5 k-mesh, bands at 61 k-points): 26 s on 4 vCPUs (AMD EPYC)"}, {"method": "PBE", "program": "VASP 6.6.1", "values": {"volume": 28.1, "a": 6.098, "c": 12.093}, "minus_measured": {"volume": 1.75, "a": 0.122, "c": 0.289}, "volume_above_measured_percent": 6.7}, {"method": "PBE", "program": "our DFT code", "values": {"volume": 28.09, "a": 6.095, "c": 12.097}, "minus_measured": {"volume": 1.74, "a": 0.119, "c": 0.293}, "volume_above_measured_percent": 6.6, "vCPU_hours": 0.054, "longest_run": "Our DFT code, PBE single point (8 atoms, 200 k-points): 13 s on 4 vCPUs (AMD EPYC)"}, {"method": "PBEsol", "program": "our DFT code", "values": {"volume": 26.83, "a": 5.994, "c": 11.948}, "minus_measured": {"volume": 0.48, "a": 0.018, "c": 0.144}, "volume_above_measured_percent": 1.8, "vCPU_hours": 0.049, "longest_run": "Our DFT code, PBEsol relaxation (8 atoms, 75 k-points, 5 steps): 10 s on 4 vCPUs (AMD EPYC)"}, {"method": "PBEsol", "program": "VASP 6.6.1", "values": {"volume": 26.93, "a": 6.008, "c": 11.939}, "minus_measured": {"volume": 0.58, "a": 0.032, "c": 0.135}, "volume_above_measured_percent": 2.2}, {"method": "revPBE", "program": "our DFT code", "values": {"volume": 28.78, "a": 6.145, "c": 12.193}, "minus_measured": {"volume": 2.43, "a": 0.169, "c": 0.389}, "volume_above_measured_percent": 9.2, "vCPU_hours": 0.077, "longest_run": "Our DFT code, revPBE single point with band energies (8 atoms, 5×5×5 k-mesh, bands at 70 k-points): 16 s on 4 vCPUs (AMD EPYC)"}, {"method": "RPBE", "program": "our DFT code", "values": {"volume": 29.05, "a": 6.166, "c": 12.228}, "minus_measured": {"volume": 2.7, "a": 0.19, "c": 0.424}, "volume_above_measured_percent": 10.3, "vCPU_hours": 0.078, "longest_run": "Our DFT code, RPBE single point with band energies (8 atoms, 5×5×5 k-mesh, bands at 61 k-points): 15 s on 4 vCPUs (AMD EPYC)"}], "GGAs with dispersion forces": [{"method": "BEEF-vdW", "program": "VASP 6.6.1", "values": {"volume": 28.71, "a": 6.149, "c": 12.148}, "minus_measured": {"volume": 2.36, "a": 0.173, "c": 0.344}, "volume_above_measured_percent": 9.0}, {"method": "optB86b-vdW", "program": "VASP 6.6.1", "values": {"volume": 27.58, "a": 6.058, "c": 12.024}, "minus_measured": {"volume": 1.23, "a": 0.082, "c": 0.22}, "volume_above_measured_percent": 4.7}, {"method": "optB88-vdW", "program": "VASP 6.6.1", "values": {"volume": 28.04, "a": 6.089, "c": 12.099}, "minus_measured": {"volume": 1.69, "a": 0.113, "c": 0.295}, "volume_above_measured_percent": 6.4}, {"method": "PBE+D3", "program": "our DFT code", "values": {"volume": 26.89, "a": 6.004, "c": 11.936}, "minus_measured": {"volume": 0.54, "a": 0.028, "c": 0.132}, "volume_above_measured_percent": 2.1, "vCPU_hours": 0.052, "longest_run": "Our DFT code, PBE+D3 single point (8 atoms, 200 k-points): 11 s on 4 vCPUs (AMD EPYC)"}, {"method": "rev-vdW-DF2", "program": "VASP 6.6.1", "values": {"volume": 27.68, "a": 6.065, "c": 12.038}, "minus_measured": {"volume": 1.33, "a": 0.089, "c": 0.234}, "volume_above_measured_percent": 5.1}, {"method": "revPBE+D3", "program": "our DFT code", "values": {"volume": 26.42, "a": 5.969, "c": 11.865}, "minus_measured": {"volume": 0.07, "a": -0.007, "c": 0.061}, "volume_above_measured_percent": 0.3, "vCPU_hours": 0.06, "longest_run": "Our DFT code, revPBE+D3 single point (8 atoms, 200 k-points): 13 s on 4 vCPUs (AMD EPYC)"}, {"method": "rVV10", "program": "VASP 6.6.1", "values": {"volume": 28.58, "a": 6.126, "c": 12.185}, "minus_measured": {"volume": 2.23, "a": 0.15, "c": 0.381}, "volume_above_measured_percent": 8.5}, {"method": "vdW-DF-cx", "program": "VASP 6.6.1", "values": {"volume": 27.21, "a": 6.029, "c": 11.978}, "minus_measured": {"volume": 0.86, "a": 0.053, "c": 0.174}, "volume_above_measured_percent": 3.3}, {"method": "vdW-DF2", "program": "VASP 6.6.1", "values": {"volume": 30.56, "a": 6.282, "c": 12.388}, "minus_measured": {"volume": 4.21, "a": 0.306, "c": 0.584}, "volume_above_measured_percent": 16.0}, {"method": "vdW-DF3-opt2", "program": "VASP 6.6.1", "values": {"volume": 27.52, "a": 6.053, "c": 12.017}, "minus_measured": {"volume": 1.17, "a": 0.077, "c": 0.213}, "volume_above_measured_percent": 4.5}], "meta-GGAs": [{"method": "LAK", "program": "VASP 6.6.1", "values": {"volume": 28.83, "a": 6.154, "c": 12.178}, "minus_measured": {"volume": 2.48, "a": 0.178, "c": 0.374}, "volume_above_measured_percent": 9.4}, {"method": "MS2", "program": "VASP 6.6.1", "values": {"volume": 26.8, "a": 5.993, "c": 11.939}, "minus_measured": {"volume": 0.45, "a": 0.017, "c": 0.135}, "volume_above_measured_percent": 1.7}, {"method": "OFR2", "program": "VASP 6.6.1", "values": {"volume": 26.79, "a": 5.996, "c": 11.922}, "minus_measured": {"volume": 0.44, "a": 0.02, "c": 0.118}, "volume_above_measured_percent": 1.7}, {"method": "revTPSS", "program": "VASP 6.6.1", "values": {"volume": 27.16, "a": 6.024, "c": 11.976}, "minus_measured": {"volume": 0.81, "a": 0.048, "c": 0.172}, "volume_above_measured_percent": 3.1}, {"method": "r²SCAN", "program": "our DFT code", "values": {"volume": 27.41, "a": 6.042, "c": 12.011}, "minus_measured": {"volume": 1.06, "a": 0.066, "c": 0.207}, "volume_above_measured_percent": 4.0, "vCPU_hours": 0.092, "longest_run": "Our DFT code, r²SCAN single point with band energies (8 atoms, 75 k-points, bands at 49 k-points): 33 s on 4 vCPUs (AMD EPYC 7R43)"}, {"method": "r²SCAN", "program": "VASP 6.6.1", "values": {"volume": 27.36, "a": 6.043, "c": 11.99}, "minus_measured": {"volume": 1.01, "a": 0.067, "c": 0.186}, "volume_above_measured_percent": 3.9}, {"method": "r²SCAN", "program": "ABINIT 10.8.3", "values": {"volume": 27.55, "a": 6.06, "c": 12.006}, "minus_measured": {"volume": 1.2, "a": 0.084, "c": 0.202}, "volume_above_measured_percent": 4.6}, {"method": "r²SCAN+D3", "program": "our DFT code", "values": {"volume": 26.92, "a": 6.006, "c": 11.938}, "minus_measured": {"volume": 0.57, "a": 0.03, "c": 0.134}, "volume_above_measured_percent": 2.2, "vCPU_hours": 0.078, "longest_run": "Our DFT code, r²SCAN+D3 relaxation (8 atoms, 75 k-points, 5 steps): 13 s on 4 vCPUs (AMD EPYC)"}, {"method": "r²SCAN+D4", "program": "our DFT code", "values": {"volume": 27.06, "a": 6.017, "c": 11.957}, "minus_measured": {"volume": 0.71, "a": 0.041, "c": 0.153}, "volume_above_measured_percent": 2.7, "vCPU_hours": 0.066, "longest_run": "Our DFT code, r²SCAN+D4 single point (8 atoms, 200 k-points): 15 s on 4 vCPUs (AMD EPYC)"}, {"method": "r²SCAN+rVV10", "program": "our DFT code", "values": {"volume": 27.02, "a": 6.014, "c": 11.955}, "minus_measured": {"volume": 0.67, "a": 0.038, "c": 0.151}, "volume_above_measured_percent": 2.6, "vCPU_hours": 0.063, "longest_run": "Our DFT code, r²SCAN+rVV10 relaxation (8 atoms, 75 k-points, 5 steps): 21 s on 4 vCPUs (AMD EPYC)"}, {"method": "r²SCAN-L", "program": "VASP 6.6.1", "values": {"volume": 27.36, "a": 6.044, "c": 11.985}, "minus_measured": {"volume": 1.01, "a": 0.068, "c": 0.181}, "volume_above_measured_percent": 3.8}, {"method": "SCAN", "program": "VASP 6.6.1", "values": {"volume": 27.05, "a": 6.016, "c": 11.961}, "minus_measured": {"volume": 0.7, "a": 0.04, "c": 0.157}, "volume_above_measured_percent": 2.7}], "hybrid functionals": [{"method": "B3LYP", "program": "our DFT code", "values": {"volume": 29.03, "a": 6.176, "c": 12.178}, "minus_measured": {"volume": 2.68, "a": 0.2, "c": 0.374}, "volume_above_measured_percent": 10.2, "vCPU_hours": 0.51, "longest_run": "Our DFT code, B3LYP single point with band energies (8 atoms, 75 k-points, bands at 3 k-points): 53 s on 16 vCPUs (Intel Xeon)"}, {"method": "HSE06", "program": "our DFT code", "values": {"volume": 27.67, "a": 6.074, "c": 12}, "minus_measured": {"volume": 1.32, "a": 0.098, "c": 0.196}, "volume_above_measured_percent": 5.0, "vCPU_hours": 0.42, "longest_run": "Our DFT code, HSE06 single point with band energies (8 atoms, 75 k-points, bands at 4 k-points): 49 s on 16 vCPUs (Intel Xeon)"}, {"method": "HSE06+D3", "program": "our DFT code", "values": {"volume": 26.29, "a": 5.973, "c": 11.79}, "minus_measured": {"volume": -0.06, "a": -0.003, "c": -0.014}, "volume_above_measured_percent": -0.2, "vCPU_hours": 0.39, "longest_run": "Our DFT code, HSE06+D3 relaxation (8 atoms, 3×3×3 k-mesh, 5 steps): 39 s on 16 vCPUs (AMD EPYC)"}, {"method": "HSEsol", "program": "our DFT code", "values": {"volume": 26.82, "a": 6.006, "c": 11.895}, "minus_measured": {"volume": 0.47, "a": 0.03, "c": 0.091}, "volume_above_measured_percent": 1.8, "vCPU_hours": 0.61, "longest_run": "Our DFT code, HSEsol relaxation (8 atoms, 3×3×3 k-mesh, 4 steps): 76 s on 16 vCPUs (AMD EPYC)"}, {"method": "PBE0", "program": "our DFT code", "values": {"volume": 27.62, "a": 6.071, "c": 11.992}, "minus_measured": {"volume": 1.27, "a": 0.095, "c": 0.188}, "volume_above_measured_percent": 4.8, "vCPU_hours": 0.33, "longest_run": "Our DFT code, PBE0 single point with band energies (8 atoms, 75 k-points, bands at 4 k-points): 34 s on 16 vCPUs (AMD EPYC)"}, {"method": "r²SCAN0", "program": "our DFT code", "values": {"volume": 27.33, "a": 6.058, "c": 11.917}, "minus_measured": {"volume": 0.98, "a": 0.082, "c": 0.113}, "volume_above_measured_percent": 3.7, "vCPU_hours": 0.34, "longest_run": "Our DFT code, r²SCAN0 single point with band energies (8 atoms, 75 k-points, bands at 4 k-points): 37 s on 16 vCPUs (AMD EPYC)"}, {"method": "r²SCANh", "program": "our DFT code", "values": {"volume": 27.36, "a": 6.048, "c": 11.97}, "minus_measured": {"volume": 1.01, "a": 0.072, "c": 0.166}, "volume_above_measured_percent": 3.9, "vCPU_hours": 0.32, "longest_run": "Our DFT code, r²SCANh single point with band energies (8 atoms, 75 k-points, bands at 4 k-points): 27 s on 16 vCPUs (AMD EPYC)"}]}}